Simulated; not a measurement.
{"formula": "NiI2", "space_group": "R-3m", "property": "formation and cohesive energy", "units": {"formation energy": "eV per atom", "cohesive energy": "eV per atom"}, "notes": ["A measured enthalpy of formation is usually for about 298 K, and from the elements in their standard states. It includes zero-point motion and the heat that the compound and its elements take up from 0 K, which a calculated formation energy leaves out.", "The starting structure is a calculated one from the Materials Project, with 3 atoms in the primitive cell.", "The ground states with a U are in r²SCAN+U+rVV10 (U = 2.4 eV on Ni) and PBE+U (U = 6.2 eV on Ni).", "Each ground state has the lowest of a few collinear magnetic orders, which needn't be the real crystal's.", "A method without structure_from relaxed the crystal itself. Its time sums all of its runs on this crystal, with any search of magnetic orders. A method with structure_from starts from that ground state, whose runs its time leaves out, and so does one with relaxed_again_from, which then relaxes the crystal by its own method. Runs on elements and free atoms, which many crystals share, are mostly left out too. Machines differ, so like runs' times can differ severalfold. K-points are counted before symmetry."], "notes_on_several_methods": [{"methods": ["B3LYP", "HSE06", "HSE06+D3", "HSEsol", "PBE0", "r²SCAN0", "r²SCANh", "HSE06, corrected for spin–orbit coupling"], "note": "Elemental Ni's magnetic order and energy are in doubt, since its d orbitals have several states. In our tests in HSE06, a ferromagnet of lower symmetry lay 0.05 eV per atom below the cubic one that was compared."}], "caution": "Some of these results are doubtful; see the notes after them.", "measured": [{"quantity": "enthalpy of formation", "value": -0.333, "conditions": "at 298 K, from a review of thermodynamic data, taken here to be of the form with space group R-3m", "source": "assessed by Gamsjäger et al., Chemical Thermodynamics 6, 2005"}, {"quantity": "cohesive energy", "value": 2.56, "conditions": "as an enthalpy, which we made from the first enthalpy of formation above and the elements' measured enthalpies of atomisation at 298 K", "source": "for the elements, McBride et al., NASA Glenn Coefficients for Calculating Thermodynamic Properties of Individual Species, 2002; Cox et al., CODATA Key Values for Thermodynamics, 1989", "remark": "Vibrations, and the free atoms' spin–orbit coupling, usually put such a value below the cohesive energy that is calculated without them, most of all with light or with heavy elements."}], "calculated": {"the local density approximation": [{"method": "LDA", "program": "our DFT code", "notes": ["The ground state's runs didn't search the filling of the open d or f shell, so a state of lower energy, perhaps with a gap, may have been missed.", "Its PAW files were made for PBE, and in tests two programs' LDA formation energies typically differed by 0.01 eV per atom, and by 0.02 in oxides."], "values": {"formation energy": -0.083}, "minus_measured": {"formation energy": 0.25}, "magnetic_order": "antiferromagnetic", "vCPU_hours": 2.9, "longest_run": "Our DFT code, LDA relaxation (3 atoms, 400 k-points, spin-polarised, 14 steps): 3.7 min on 4 vCPUs (AMD EPYC)"}], "GGAs": [{"method": "BLYP", "program": "our DFT code", "caution": "Some of these results are doubtful; see the notes after them.", "values": {"formation energy": -0.13}, "minus_measured": {"formation energy": 0.203}, "magnetic_order": "ferromagnetic, undecided", "vCPU_hours": 0.54, "longest_run": "Our DFT code, BLYP relaxation, unconverged (3 atoms, 242 k-points, spin-polarised, 30 steps): 1.9 min on 4 vCPUs (AMD EPYC)"}, {"method": "PBE", "program": "VASP 6.6.1", "values": {"formation energy": -0.129}, "minus_measured": {"formation energy": 0.204}, "magnetic_order": "antiferromagnetic"}, {"method": "PBE", "program": "our DFT code", "values": {"formation energy": -0.13}, "minus_measured": {"formation energy": 0.203}, "magnetic_order": "antiferromagnetic", "vCPU_hours": 1.1, "longest_run": "Our DFT code, PBE relaxation (12 atoms, 48 k-points, spin-polarised, 22 steps): 95 s on 16 vCPUs (AMD EPYC)"}, {"method": "PBEsol", "program": "our DFT code", "values": {"formation energy": -0.113}, "minus_measured": {"formation energy": 0.22}, "magnetic_order": "antiferromagnetic", "vCPU_hours": 2.3, "longest_run": "Our DFT code, PBEsol relaxation (12 atoms, 60 k-points, spin-polarised, 13 steps): 4.0 min on 16 vCPUs (AMD EPYC)"}, {"method": "PBEsol", "program": "VASP 6.6.1", "notes": ["The ground state's runs didn't search the filling of the open d or f shell, so a state of lower energy, perhaps with a gap, may have been missed."], "values": {"formation energy": -0.111}, "minus_measured": {"formation energy": 0.222}, "magnetic_order": "antiferromagnetic"}, {"method": "revPBE", "program": "our DFT code", "caution": "Some of these results are doubtful; see the notes after them.", "values": {"formation energy": -0.121}, "minus_measured": {"formation energy": 0.212}, "magnetic_order": "ferromagnetic, undecided", "vCPU_hours": 0.63, "longest_run": "Our DFT code, revPBE relaxation (3 atoms, 242 k-points, spin-polarised, 20 steps): 75 s on 4 vCPUs (AMD EPYC)"}, {"method": "RPBE", "program": "our DFT code", "caution": "Some of these results are doubtful; see the notes after them.", "values": {"formation energy": -0.121}, "minus_measured": {"formation energy": 0.212}, "magnetic_order": "antiferromagnetic, undecided", "vCPU_hours": 0.51, "longest_run": "Our DFT code, RPBE relaxation (3 atoms, 242 k-points, spin-polarised, 17 steps): 58 s on 4 vCPUs (AMD EPYC)"}], "GGAs with dispersion forces": [{"method": "BEEF-vdW", "program": "VASP 6.6.1", "values": {"formation energy": -0.144}, "minus_measured": {"formation energy": 0.189}, "magnetic_order": "antiferromagnetic"}, {"method": "optB86b-vdW", "program": "VASP 6.6.1", "values": {"formation energy": -0.119}, "minus_measured": {"formation energy": 0.214}, "magnetic_order": "antiferromagnetic"}, {"method": "optB88-vdW", "program": "VASP 6.6.1", "values": {"formation energy": -0.142}, "minus_measured": {"formation energy": 0.191}, "magnetic_order": "antiferromagnetic"}, {"method": "PBE+D3", "program": "our DFT code", "values": {"formation energy": -0.127}, "minus_measured": {"formation energy": 0.206}, "magnetic_order": "antiferromagnetic", "vCPU_hours": 0.46, "longest_run": "Our DFT code, PBE+D3 relaxation (3 atoms, 242 k-points, spin-polarised, 10 steps): 52 s on 4 vCPUs (AMD EPYC)"}, {"method": "rev-vdW-DF2", "program": "VASP 6.6.1", "values": {"formation energy": -0.123}, "minus_measured": {"formation energy": 0.21}, "magnetic_order": "antiferromagnetic"}, {"method": "revPBE+D3", "program": "our DFT code", "caution": "Some of these results are doubtful; see the notes after them.", "values": {"formation energy": -0.127}, "minus_measured": {"formation energy": 0.206}, "magnetic_order": "antiferromagnetic", "vCPU_hours": 0.53, "longest_run": "Our DFT code, revPBE+D3 relaxation (3 atoms, 2,916 k-points, spin-polarised, 3 steps): 48 s on 16 vCPUs (AMD EPYC)", "notes_on_the_results": {"notes": ["D3's coefficients change steeply with this crystal's size, which may have given it a false cell, energy, modulus or magnetic order."]}}, {"method": "rVV10", "program": "VASP 6.6.1", "values": {"formation energy": -0.122}, "minus_measured": {"formation energy": 0.211}, "magnetic_order": "antiferromagnetic"}, {"method": "vdW-DF-cx", "program": "VASP 6.6.1", "values": {"formation energy": -0.111}, "minus_measured": {"formation energy": 0.222}, "magnetic_order": "antiferromagnetic"}, {"method": "vdW-DF2", "program": "VASP 6.6.1", "values": {"formation energy": -0.178}, "minus_measured": {"formation energy": 0.155}, "magnetic_order": "antiferromagnetic"}, {"method": "vdW-DF3-opt2", "program": "VASP 6.6.1", "values": {"formation energy": -0.124}, "minus_measured": {"formation energy": 0.209}, "magnetic_order": "antiferromagnetic"}, {"method": "BEEF-vdW, with its ensemble's spread", "program": "VASP 6.6.1", "relaxed_again_from": "r²SCAN+U+rVV10", "magnetic_order_of_its_ground_state": "antiferromagnetic", "uncertainty_of_the_calculation": {"formation energy": 0.07}, "values": {"formation energy": -0.144}, "minus_measured": {"formation energy": 0.189}}], "meta-GGAs": [{"method": "LAK", "program": "VASP 6.6.1", "values": {"formation energy": -0.412}, "minus_measured": {"formation energy": -0.079}, "magnetic_order": "antiferromagnetic"}, {"method": "MS2", "program": "VASP 6.6.1", "values": {"formation energy": -0.312}, "minus_measured": {"formation energy": 0.021}, "magnetic_order": "antiferromagnetic"}, {"method": "OFR2", "program": "VASP 6.6.1", "notes": ["In our tests this functional took one or more elements, which it isn't run on, to energies that seem too low by over 0.1 eV per atom. A compound could do the same."], "values": {"formation energy": -0.236}, "minus_measured": {"formation energy": 0.097}, "magnetic_order": "antiferromagnetic"}, {"method": "revTPSS", "program": "VASP 6.6.1", "notes": ["In our tests this functional took one or more elements, which it isn't run on, to energies that seem too low by over 0.1 eV per atom. A compound could do the same."], "caution": "Some of these results are doubtful; see the notes after them.", "values": {"formation energy": -0.117}, "minus_measured": {"formation energy": 0.216}, "magnetic_order": "ferromagnetic, undecided"}, {"method": "r²SCAN", "program": "our DFT code", "values": {"formation energy": -0.345, "cohesive energy": 2.73}, "minus_measured": {"formation energy": -0.012, "cohesive energy": 0.17}, "magnetic_order": "antiferromagnetic", "vCPU_hours": 0.66, "longest_run": "Our DFT code, r²SCAN relaxation (6 atoms, 256 k-points, spin-polarised, 8 steps): 79 s on 16 vCPUs (Intel Xeon)"}, {"method": "r²SCAN", "program": "VASP 6.6.1", "values": {"formation energy": -0.347, "cohesive energy": 2.72}, "minus_measured": {"formation energy": -0.014, "cohesive energy": 0.16}, "magnetic_order": "antiferromagnetic"}, {"method": "r²SCAN", "program": "ABINIT 10.8.3", "values": {"formation energy": -0.355}, "minus_measured": {"formation energy": -0.022}, "magnetic_order": "antiferromagnetic"}, {"method": "r²SCAN+D3", "program": "our DFT code", "values": {"formation energy": -0.33}, "minus_measured": {"formation energy": 0.003}, "magnetic_order": "antiferromagnetic", "vCPU_hours": 0.8, "longest_run": "Our DFT code, r²SCAN+D3 relaxation (3 atoms, 512 k-points, spin-polarised, 5 steps): 2.0 min on 4 vCPUs (AMD EPYC)"}, {"method": "r²SCAN+D4", "program": "our DFT code", "values": {"formation energy": -0.338}, "minus_measured": {"formation energy": -0.005}, "magnetic_order": "antiferromagnetic", "vCPU_hours": 0.75, "longest_run": "Our DFT code, r²SCAN+D4 relaxation (3 atoms, 500 k-points, spin-polarised, 5 steps): 1.7 min on 4 vCPUs (AMD EPYC)"}, {"method": "r²SCAN+rVV10", "program": "our DFT code", "values": {"formation energy": -0.339, "cohesive energy": 2.94}, "minus_measured": {"formation energy": -0.006, "cohesive energy": 0.38}, "magnetic_order": "antiferromagnetic", "vCPU_hours": 1.2, "longest_run": "Our DFT code, r²SCAN+rVV10 relaxation (6 atoms, 256 k-points, spin-polarised, 9 steps): 74 s on 16 vCPUs (AMD EPYC)"}, {"method": "r²SCAN+rVV10, corrected for spin–orbit coupling", "program": "our DFT code", "structure_from": "r²SCAN+rVV10", "spin_orbit_shift_from": {"formation energy": "r²SCAN+rVV10+SOC in our DFT code", "cohesive energy": "r²SCAN+rVV10+SOC in our DFT code"}, "values": {"formation energy": -0.324}, "minus_measured": {"formation energy": 0.009}, "vCPU_hours": 0.66, "longest_run": "Our DFT code, r²SCAN+rVV10+SOC single point with band energies (6 atoms, 49 k-points, with a search for the band edges over many further k-points): 2.2 min on 16 vCPUs (AMD EPYC)"}, {"method": "r²SCAN, corrected for spin–orbit coupling", "program": "our DFT code", "structure_from": "r²SCAN", "spin_orbit_shift_from": {"formation energy": "r²SCAN+SOC in our DFT code", "cohesive energy": "r²SCAN+SOC in our DFT code"}, "values": {"formation energy": -0.33}, "minus_measured": {"formation energy": 0.003}, "vCPU_hours": 0.35, "longest_run": "Our DFT code, r²SCAN+SOC single point with band energies (6 atoms, 49 k-points, with a search for the band edges over many further k-points): 68 s on 16 vCPUs (AMD EPYC)"}], "functionals with a Hubbard U": [{"method": "PBE+U", "program": "our DFT code", "is_fitted_to_such_measurements": true, "notes": ["The reference energies of O₂, F₂, Cl₂ and each metal with a U, and most values of U, were fitted to measured formation enthalpies, which may have included this crystal's."], "values": {"formation energy": -0.203}, "minus_measured": {"formation energy": 0.13}, "magnetic_order": "antiferromagnetic", "vCPU_hours": 0.35, "longest_run": "Our DFT code, PBE+U relaxation (3 atoms, 100 k-points, spin-polarised, 15 steps): 47 s on 4 vCPUs (AMD EPYC)"}, {"method": "r²SCAN+U+rVV10", "program": "our DFT code", "is_fitted_to_such_measurements": true, "notes": ["The reference energies of O₂, F₂, Cl₂ and each metal with a U, and most values of U, were fitted to measured formation enthalpies, which may have included this crystal's."], "values": {"formation energy": -0.283}, "minus_measured": {"formation energy": 0.05}, "magnetic_order": "antiferromagnetic", "vCPU_hours": 1.1, "longest_run": "Our DFT code, r²SCAN+U+rVV10 relaxation (3 atoms, 100 k-points, spin-polarised, 11 steps): 76 s on 4 vCPUs (AMD EPYC)"}, {"method": "r²SCAN+U+rVV10, corrected for spin–orbit coupling", "program": "our DFT code", "structure_from": "r²SCAN+U+rVV10", "spin_orbit_shift_from": {"formation energy": "r²SCAN+U+rVV10+SOC in our DFT code"}, "is_fitted_to_such_measurements": true, "notes": ["The reference energies of O₂, F₂, Cl₂ and each metal with a U, and most values of U, were fitted to measured formation enthalpies, which may have included this crystal's."], "values": {"formation energy": -0.267}, "minus_measured": {"formation energy": 0.066}, "vCPU_hours": 0.84, "longest_run": "Our DFT code, r²SCAN+U+rVV10+SOC single point with band energies (6 atoms, 49 k-points, with a search for the band edges over many further k-points): 2.6 min on 16 vCPUs (AMD EPYC)"}], "hybrid functionals": [{"method": "B3LYP", "program": "our DFT code", "caution": "Some of these results are doubtful; see the notes after them.", "values": {"formation energy": -0.531}, "minus_measured": {"formation energy": -0.198}, "magnetic_order": "antiferromagnetic, undecided", "vCPU_hours": 15, "longest_run": "Our DFT code, B3LYP relaxation (6 atoms, 49 k-points, spin-polarised, 19 steps): 29 min on 16 vCPUs (AMD EPYC)"}, {"method": "HSE06", "program": "our DFT code", "values": {"formation energy": -0.626}, "minus_measured": {"formation energy": -0.293}, "magnetic_order": "antiferromagnetic, undecided", "vCPU_hours": 9.4, "longest_run": "Our DFT code, HSE06 relaxation (6 atoms, 49 k-points, spin-polarised, 9 steps): 11 min on 16 vCPUs (AMD EPYC)", "notes_on_the_results": {"notes": ["Its formation energy is from fcc Ni (space group Fm-3m, antiferromagnetic in the lowest state that our search found in HSE06, unlike the real metal) and solid I₂ (space group Cmce)."]}}, {"method": "HSE06+D3", "program": "our DFT code", "values": {"formation energy": -0.6}, "minus_measured": {"formation energy": -0.267}, "magnetic_order": "antiferromagnetic", "vCPU_hours": 5.8, "longest_run": "Our DFT code, HSE06+D3 relaxation (6 atoms, 49 k-points, spin-polarised, 8 steps): 9.6 min on 16 vCPUs (AMD EPYC)"}, {"method": "HSEsol", "program": "our DFT code", "values": {"formation energy": -0.584}, "minus_measured": {"formation energy": -0.251}, "magnetic_order": "antiferromagnetic", "vCPU_hours": 6.5, "longest_run": "Our DFT code, HSEsol relaxation (6 atoms, 49 k-points, spin-polarised, 8 steps): 10 min on 16 vCPUs (AMD EPYC)"}, {"method": "PBE0", "program": "our DFT code", "values": {"formation energy": -0.638}, "minus_measured": {"formation energy": -0.305}, "magnetic_order": "antiferromagnetic, undecided", "vCPU_hours": 8.1, "longest_run": "Our DFT code, PBE0 relaxation (3 atoms, 98 k-points, spin-polarised, 11 steps): 10 min on 16 vCPUs (AMD EPYC)", "notes_on_the_results": {"notes": ["Its formation energy is from fcc Ni (space group Fm-3m, antiferromagnetic in the lowest state that our search found in PBE0, unlike the real metal) and solid I₂ (space group Cmce)."]}}, {"method": "r²SCAN0", "program": "our DFT code", "values": {"formation energy": -0.796}, "minus_measured": {"formation energy": -0.463}, "magnetic_order": "antiferromagnetic", "vCPU_hours": 5.4, "longest_run": "Our DFT code, r²SCAN0 relaxation (6 atoms, 49 k-points, spin-polarised, 6 steps): 5.8 min on 16 vCPUs (Intel Xeon)", "notes_on_the_results": {"notes": ["Its formation energy is from fcc Ni (space group Fm-3m, antiferromagnetic in the lowest state that our search found in r²SCAN0, unlike the real metal) and solid I₂ (space group Cmce)."]}}, {"method": "r²SCANh", "program": "our DFT code", "values": {"formation energy": -0.542}, "minus_measured": {"formation energy": -0.209}, "magnetic_order": "antiferromagnetic", "vCPU_hours": 5.0, "longest_run": "Our DFT code, r²SCANh relaxation (6 atoms, 49 k-points, spin-polarised, 6 steps): 8.1 min on 16 vCPUs (AMD EPYC)"}, {"method": "HSE06, corrected for spin–orbit coupling", "program": "our DFT code", "structure_from": "HSE06", "spin_orbit_shift_from": {"formation energy": "r²SCAN+SOC in our DFT code"}, "values": {"formation energy": -0.612}, "minus_measured": {"formation energy": -0.279}, "vCPU_hours": 0.39, "longest_run": "Our DFT code, r²SCAN+SOC single point with band energies (6 atoms, 49 k-points, with a search for the band edges over many further k-points): 76 s on 16 vCPUs (AMD EPYC)", "notes_on_the_results": {"notes": ["Its formation energy is from fcc Ni (space group Fm-3m, antiferromagnetic in the lowest state that our search found in HSE06, unlike the real metal) and solid I₂ (space group Cmce)."]}}]}, "without_a_value": [{"methods": ["AM05 in VASP", "r²SCAN-L in VASP"], "why": "It gave no result. The electrons did not reach self-consistency."}, {"methods": ["SCAN in VASP"], "why": "Our set-up doesn't run it."}, {"methods": ["AFQMC on cohesion"], "why": "Our set-up doesn't run it: This set-up of AFQMC has no energy for a free atom of Ni."}, {"methods": ["diffusion Monte Carlo on cohesion"], "why": "Our set-up doesn't run it: As it's set up here, diffusion Monte Carlo takes only an insulator without moments, and this crystal isn't one."}, {"methods": ["the RPA on formation and cohesion"], "why": "It gave no result. On the k-mesh that its cell needs, one of the RPA's runs could outlast the 20 hours on 32 vCPUs that a run is given here."}, {"methods": ["a look by learned potentials"], "why": "It gave no result. PET-MAD is left out, since it learned from calculations without spin. PET-OMATPES and PET-OMat gave no structure, since the crystal's parts lie further apart than they can feel. MACE-MPA-0 alone isn't relied on, since it can hold a gap open that is too wide. Given the above, the following numbers count as no result, and can be far off. They come from the learned potentials' own relaxations, and not from DFT's. PET-MAD gave a volume of 27.89 Å³ per atom, a formation energy of −0.100 eV per atom and a height of 50 meV per atom above the lowest mixture. PET-OMATPES, which ended with a gap too wide for it to feel across, gave a volume of 31.80 Å³ per atom, a formation energy of −0.348 eV per atom and a height of −174 meV per atom above the lowest mixture. PET-OMat, which ended with a gap too wide for it to feel across, gave a volume of 32.18 Å³ per atom, a formation energy of −0.123 eV per atom and a height of −47 meV per atom above the lowest mixture. MACE-MPA-0 gave a volume of 32.62 Å³ per atom, a formation energy of −0.101 eV per atom and a height of −29 meV per atom above the lowest mixture. In MACE-MPA-0 and PET-OMATPES, the lowest mixture is 89% NiI₃ (from OQMD, space group C2/m) and 11% elemental Ni (space group Fm-3m), by atoms. In PET-MAD and PET-OMat, it is 92% Ni₃I₈ (structure by analogy, space group P4_12_12) and 8% elemental Ni (space group Fm-3m), by atoms."}], "notes_on_the_results": {"notes_on_several_methods": [{"methods": ["BLYP", "revPBE", "revTPSS", "B3LYP"], "note": "Its relaxation moved far from the starting structure, so its bonding may differ from the real crystal's."}, {"methods": ["BLYP", "revPBE", "RPBE", "revTPSS", "B3LYP"], "note": "Its layers, chains or molecules are all but unbound in this functional, so its volume probably depends on where the relaxation stopped."}]}}